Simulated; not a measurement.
{"formula": "Ca3Al2Si3O12", "space_group": "Ia-3d", "property": "permittivity and refractive index", "units": {}, "notes": ["An index that is measured with visible or near-infrared light lies above its long-wavelength limit, and the more so the nearer the light is to the gap.", "The starting structure is a measured one from the Crystallography Open Database, with 80 atoms in the primitive cell.", "A method without structure_from relaxed the crystal itself. Its time sums all of its runs on this crystal, with any search of magnetic orders. A method with structure_from starts from that ground state, whose runs its time leaves out, and so does one with relaxed_again_from, which then relaxes the crystal by its own method. Runs on elements and free atoms, which many crystals share, are mostly left out too. Machines differ, so like runs' times can differ severalfold. K-points are counted before symmetry."], "notes_on_several_methods": [{"methods": ["B3LYP, of the electrons alone, at long wavelengths", "HSE06+D3, of the electrons alone, at long wavelengths", "HSE06, of the electrons alone, at long wavelengths", "HSEsol, of the electrons alone, at long wavelengths", "PBE0, of the electrons alone, at long wavelengths", "r²SCAN0, of the electrons alone, at long wavelengths", "r²SCANh, of the electrons alone, at long wavelengths"], "note": "The force constants come from a coarser k-mesh than usual, and are corrected by the change that r²SCAN shows between the two."}], "measured": [{"quantity": "refractive index", "value": 1.734, "conditions": "for sodium light, at 298 K, by matching an immersion liquid, on fine grains", "source": "Skinner, 1956"}], "calculated": {"the local density approximation": [{"method": "LDA, of the electrons alone, at long wavelengths", "program": "our DFT code", "structure_from": "LDA", "calculation": "the dielectric response", "qualified_as": {"refractive index": "not at the measured wavelength"}, "values": {"refractive index": 1.81}, "vCPU_hours": 0.61, "longest_run": "Our DFT code, LDA DFPT Γ-point phonons, permittivity and Born charges with their ground state (80 atoms, 3×3×3 k-mesh, 3×3×3 k-mesh for the density and further k-points of its own for the field's response): 2.3 min on 16 vCPUs (AMD EPYC)"}], "GGAs": [{"method": "BLYP, of the electrons alone, at long wavelengths", "program": "our DFT code", "structure_from": "BLYP", "calculation": "the dielectric response", "qualified_as": {"refractive index": "not at the measured wavelength"}, "values": {"refractive index": 1.78}, "vCPU_hours": 0.56, "longest_run": "Our DFT code, BLYP DFPT Γ-point phonons, permittivity and Born charges with their ground state (80 atoms, 3×3×3 k-mesh, 3×3×3 k-mesh for the density and further k-points of its own for the field's response): 2.1 min on 16 vCPUs (AMD EPYC)"}, {"method": "PBE, of the electrons alone, at long wavelengths", "program": "our DFT code", "structure_from": "PBE", "calculation": "the dielectric response", "qualified_as": {"refractive index": "not at the measured wavelength"}, "values": {"refractive index": 1.8}, "vCPU_hours": 5.9, "longest_run": "Our DFT code, PBE DFPT Γ-point phonons, permittivity and Born charges with their ground state (80 atoms, 3×3×3 k-mesh): 22 min on 16 vCPUs (Intel Xeon)"}, {"method": "PBEsol, of the electrons alone, at long wavelengths", "program": "our DFT code", "structure_from": "PBEsol", "calculation": "the dielectric response", "qualified_as": {"refractive index": "not at the measured wavelength"}, "values": {"refractive index": 1.81}, "vCPU_hours": 0.73, "longest_run": "Our DFT code, PBEsol DFPT Γ-point phonons, permittivity and Born charges with their ground state (80 atoms, 3×3×3 k-mesh, 3×3×3 k-mesh for the density and further k-points of its own for the field's response): 2.8 min on 16 vCPUs (AMD EPYC)"}, {"method": "revPBE, of the electrons alone, at long wavelengths", "program": "our DFT code", "structure_from": "revPBE", "calculation": "the dielectric response", "qualified_as": {"refractive index": "not at the measured wavelength"}, "values": {"refractive index": 1.79}, "vCPU_hours": 0.68, "longest_run": "Our DFT code, revPBE DFPT Γ-point phonons, permittivity and Born charges with their ground state (80 atoms, 3×3×3 k-mesh, 3×3×3 k-mesh for the density and further k-points of its own for the field's response): 2.5 min on 16 vCPUs (AMD EPYC)"}, {"method": "RPBE, of the electrons alone, at long wavelengths", "program": "our DFT code", "structure_from": "RPBE", "calculation": "the dielectric response", "qualified_as": {"refractive index": "not at the measured wavelength"}, "values": {"refractive index": 1.79}, "vCPU_hours": 2.8, "longest_run": "Our DFT code, RPBE DFPT Γ-point phonons, permittivity and Born charges with their ground state (80 atoms, 3×3×3 k-mesh, 3×3×3 k-mesh for the density and further k-points of its own for the field's response): 11 min on 16 vCPUs (AMD EPYC)"}], "GGAs with dispersion forces": [{"method": "PBE+D3, of the electrons alone, at long wavelengths", "program": "our DFT code", "structure_from": "PBE+D3", "calculation": "the dielectric response", "qualified_as": {"refractive index": "not at the measured wavelength"}, "values": {"refractive index": 1.8}, "vCPU_hours": 4.2, "longest_run": "Our DFT code, PBE+D3 DFPT Γ-point phonons, permittivity and Born charges with their ground state (80 atoms, 3×3×3 k-mesh): 16 min on 16 vCPUs (AMD EPYC)"}, {"method": "revPBE+D3, of the electrons alone, at long wavelengths", "program": "our DFT code", "structure_from": "revPBE+D3", "calculation": "the dielectric response", "qualified_as": {"refractive index": "not at the measured wavelength"}, "values": {"refractive index": 1.79}, "vCPU_hours": 2.8, "longest_run": "Our DFT code, revPBE+D3 DFPT Γ-point phonons, permittivity and Born charges with their ground state (80 atoms, 3×3×3 k-mesh, 3×3×3 k-mesh for the density and further k-points of its own for the field's response): 11 min on 16 vCPUs (Intel Xeon)"}], "meta-GGAs": [{"method": "r²SCAN+D3, of the electrons alone, at long wavelengths", "program": "our DFT code", "structure_from": "r²SCAN+D3", "calculation": "the dielectric response", "qualified_as": {"refractive index": "not at the measured wavelength"}, "values": {"refractive index": 1.75}, "vCPU_hours": 2.4, "longest_run": "Our DFT code, r²SCAN+D3 DFPT Γ-point phonons, permittivity and Born charges with their ground state (80 atoms, 3×3×3 k-mesh, 3×3×3 k-mesh for the density and further k-points of its own for the field's response): 9.1 min on 16 vCPUs (Intel Xeon)"}, {"method": "r²SCAN, of the electrons alone, at long wavelengths", "program": "our DFT code", "structure_from": "r²SCAN", "calculation": "the dielectric response", "qualified_as": {"refractive index": "not at the measured wavelength"}, "values": {"refractive index": 1.75}, "vCPU_hours": 2.4, "longest_run": "Our DFT code, r²SCAN DFPT Γ-point phonons, permittivity and Born charges with their ground state (80 atoms, 3×3×3 k-mesh, 3×3×3 k-mesh for the density and further k-points of its own for the field's response): 9.0 min on 16 vCPUs (Intel Xeon)"}, {"method": "r²SCAN, of the electrons alone, at long wavelengths", "program": "VASP 6.6.1", "structure_from": "r²SCAN", "calculation": "the dielectric response", "qualified_as": {"refractive index": "not at the measured wavelength"}, "notes": ["VASP calculated the response to a field from finite fields, and the vibrations at Γ from displacements in r²SCAN, for the crystal as our DFT code relaxed it."], "values": {"refractive index": 1.75}}, {"method": "r²SCAN, of the electrons alone, at long wavelengths", "program": "our DFT code", "structure_from": "r²SCAN+rVV10", "calculation": "the dielectric response", "qualified_as": {"refractive index": "not at the measured wavelength"}, "values": {"refractive index": 1.75}, "vCPU_hours": 2.0, "longest_run": "Our DFT code, r²SCAN+rVV10 finite-difference Γ-point phonons with their ground state (80 atoms, 3×3×3 k-mesh): 6.2 min on 16 vCPUs (AMD EPYC)"}, {"method": "r²SCAN, of the electrons alone, at long wavelengths", "program": "our DFT code", "structure_from": "r²SCAN+D4", "calculation": "the dielectric response", "qualified_as": {"refractive index": "not at the measured wavelength"}, "values": {"refractive index": 1.75}, "vCPU_hours": 3.8, "longest_run": "Our DFT code, r²SCAN+D4 finite-difference Γ-point phonons with their ground state (80 atoms, 3×3×3 k-mesh): 14 min on 16 vCPUs (Intel Xeon)"}], "hybrid functionals": [{"method": "B3LYP, of the electrons alone, at long wavelengths", "program": "our DFT code", "structure_from": "B3LYP", "calculation": "the dielectric response", "qualified_as": {"refractive index": "not at the measured wavelength"}, "values": {"refractive index": 1.72}, "vCPU_hours": 93, "longest_run": "Our DFT code, B3LYP DFPT Γ-point phonons with their ground state (80 atoms, 2×2×2 k-mesh): 2.8 h on 32 vCPUs (Intel Xeon)"}, {"method": "HSE06+D3, of the electrons alone, at long wavelengths", "program": "our DFT code", "structure_from": "HSE06+D3", "calculation": "the dielectric response", "qualified_as": {"refractive index": "not at the measured wavelength"}, "values": {"refractive index": 1.73}, "vCPU_hours": 15, "longest_run": "Our DFT code, HSE06 DFPT permittivity and Born charges with their ground state (80 atoms, 2×2×2 k-mesh): 16 min on 32 vCPUs (AMD EPYC)"}, {"method": "HSE06, of the electrons alone, at long wavelengths", "program": "our DFT code", "structure_from": "HSE06", "calculation": "the dielectric response", "qualified_as": {"refractive index": "not at the measured wavelength"}, "values": {"refractive index": 1.72}, "vCPU_hours": 7.1, "longest_run": "Our DFT code, HSE06 DFPT Γ-point phonons with their ground state (80 atoms, 2×2×2 k-mesh): 6.5 min on 32 vCPUs (AMD EPYC)"}, {"method": "HSEsol, of the electrons alone, at long wavelengths", "program": "our DFT code", "structure_from": "HSEsol", "calculation": "the dielectric response", "qualified_as": {"refractive index": "not at the measured wavelength"}, "values": {"refractive index": 1.73}, "vCPU_hours": 141, "longest_run": "Our DFT code, HSEsol DFPT Γ-point phonons with their ground state (80 atoms, 2×2×2 k-mesh): 4.2 h on 32 vCPUs (Intel Xeon)"}, {"method": "PBE0, of the electrons alone, at long wavelengths", "program": "our DFT code", "structure_from": "PBE0", "calculation": "the dielectric response", "qualified_as": {"refractive index": "not at the measured wavelength"}, "values": {"refractive index": 1.72}, "vCPU_hours": 58, "longest_run": "Our DFT code, PBE0 DFPT Γ-point phonons with their ground state (80 atoms, 2×2×2 k-mesh): 1.7 h on 32 vCPUs (AMD EPYC)"}, {"method": "r²SCAN0, of the electrons alone, at long wavelengths", "program": "our DFT code", "structure_from": "r²SCAN0", "calculation": "the dielectric response", "qualified_as": {"refractive index": "not at the measured wavelength"}, "values": {"refractive index": 1.7}, "vCPU_hours": 80, "longest_run": "Our DFT code, r²SCAN0 DFPT Γ-point phonons with their ground state (80 atoms, 2×2×2 k-mesh): 2.4 h on 32 vCPUs (AMD EPYC)"}, {"method": "r²SCANh, of the electrons alone, at long wavelengths", "program": "our DFT code", "structure_from": "r²SCANh", "calculation": "the dielectric response", "qualified_as": {"refractive index": "not at the measured wavelength"}, "values": {"refractive index": 1.73}, "vCPU_hours": 58, "longest_run": "Our DFT code, r²SCANh DFPT Γ-point phonons with their ground state (80 atoms, 2×2×2 k-mesh): 98 min on 32 vCPUs (AMD EPYC)"}]}}